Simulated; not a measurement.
{"formula": "Sr2Nb2O7", "space_group": "Cmc2_1", "property": "cell", "units": {"volume": "Å³ per atom", "a": "Å", "b": "Å", "c": "Å"}, "notes": ["The measured volume is a single paper's, mostly at room temperature, and other papers' can differ from it by 1 or 2%.", "A calculated cell leaves out zero-point and thermal expansion, unless its method names them.", "The starting structure is a measured one from the Crystallography Open Database, with 22 atoms in the primitive cell.", "A method without structure_from relaxed the crystal itself. Its time sums all of its runs on this crystal, with any search of magnetic orders. A method with structure_from starts from that ground state, whose runs its time leaves out, and so does one with relaxed_again_from, which then relaxes the crystal by its own method. Runs on elements and free atoms, which many crystals share, are mostly left out too. Machines differ, so like runs' times can differ severalfold. K-points are counted before symmetry."], "measured": [{"quantity": "volume", "value": 13.58, "conditions": "at an unlisted temperature", "source": "Ishizawa et al., Acta Crystallographica B 31, 1912, 1975; COD 2106522"}, {"quantity": "a", "value": 3.933, "conditions": "at an unlisted temperature", "source": "Ishizawa et al., Acta Crystallographica B 31, 1912, 1975; COD 2106522"}, {"quantity": "b", "value": 26.726, "conditions": "at an unlisted temperature", "source": "Ishizawa et al., Acta Crystallographica B 31, 1912, 1975; COD 2106522"}, {"quantity": "c", "value": 5.683, "conditions": "at an unlisted temperature", "source": "Ishizawa et al., Acta Crystallographica B 31, 1912, 1975; COD 2106522"}], "calculated": {"the local density approximation": [{"method": "LDA", "program": "dft", "values": {"volume": 13.28, "a": 3.925, "b": 26.506, "c": 5.618}, "minus_measured": {"volume": -0.3, "a": -0.008, "b": -0.22, "c": -0.065}, "volume_above_measured_percent": -2.2, "vCPU_hours": 0.17, "longest_run": "LDA single point with band energies (22 atoms, 40 k-points, bands at 10 k-points): 29 s on 4 vCPUs (AMD EPYC)"}], "GGAs": [{"method": "BLYP", "program": "dft", "values": {"volume": 14.76, "a": 3.995, "b": 27.647, "c": 5.881}, "minus_measured": {"volume": 1.18, "a": 0.062, "b": 0.921, "c": 0.198}, "volume_above_measured_percent": 8.7, "vCPU_hours": 0.2, "longest_run": "BLYP relaxation (22 atoms, 40 k-points, 9 steps): 57 s on 4 vCPUs (AMD EPYC)"}, {"method": "PBE", "program": "dft", "values": {"volume": 14.26, "a": 3.974, "b": 27.239, "c": 5.795}, "minus_measured": {"volume": 0.68, "a": 0.041, "b": 0.513, "c": 0.112}, "volume_above_measured_percent": 5.0, "vCPU_hours": 0.16, "longest_run": "PBE relaxation (22 atoms, 40 k-points, 9 steps): 52 s on 4 vCPUs (AMD EPYC)"}, {"method": "PBEsol", "program": "dft", "values": {"volume": 13.7, "a": 3.949, "b": 26.834, "c": 5.687}, "minus_measured": {"volume": 0.12, "a": 0.016, "b": 0.108, "c": 0.004}, "volume_above_measured_percent": 0.9, "vCPU_hours": 0.28, "longest_run": "PBEsol single point (22 atoms, 160 k-points): 46 s on 4 vCPUs (AMD EPYC)"}, {"method": "revPBE", "program": "dft", "values": {"volume": 14.66, "a": 3.979, "b": 27.53, "c": 5.887}, "minus_measured": {"volume": 1.08, "a": 0.046, "b": 0.804, "c": 0.204}, "volume_above_measured_percent": 8.0, "vCPU_hours": 0.23, "longest_run": "revPBE single point (22 atoms, 160 k-points): 66 s on 4 vCPUs (AMD EPYC)"}, {"method": "RPBE", "program": "dft", "values": {"volume": 14.81, "a": 3.977, "b": 27.616, "c": 5.935}, "minus_measured": {"volume": 1.23, "a": 0.044, "b": 0.89, "c": 0.252}, "volume_above_measured_percent": 9.1, "vCPU_hours": 0.22, "longest_run": "RPBE single point (22 atoms, 160 k-points): 65 s on 4 vCPUs (AMD EPYC)"}], "GGAs with dispersion forces": [{"method": "PBE+D3", "program": "dft", "values": {"volume": 13.86, "a": 3.964, "b": 26.796, "c": 5.742}, "minus_measured": {"volume": 0.28, "a": 0.031, "b": 0.07, "c": 0.059}, "volume_above_measured_percent": 2.1, "vCPU_hours": 0.14, "longest_run": "PBE+D3 single point with band energies (22 atoms, 40 k-points, bands at 10 k-points): 31 s on 4 vCPUs (AMD EPYC)"}, {"method": "revPBE+D3", "program": "dft", "values": {"volume": 13.87, "a": 3.966, "b": 26.723, "c": 5.758}, "minus_measured": {"volume": 0.29, "a": 0.033, "b": -0.003, "c": 0.075}, "volume_above_measured_percent": 2.2, "vCPU_hours": 0.19, "longest_run": "revPBE+D3 single point with band energies (22 atoms, 40 k-points, bands at 10 k-points): 33 s on 4 vCPUs (AMD EPYC)"}], "meta-GGAs": [{"method": "r²SCAN", "program": "dft", "values": {"volume": 13.88, "a": 3.961, "b": 26.878, "c": 5.736}, "minus_measured": {"volume": 0.3, "a": 0.028, "b": 0.152, "c": 0.053}, "volume_above_measured_percent": 2.2, "vCPU_hours": 0.14, "longest_run": "r²SCAN single point with band energies (22 atoms, 40 k-points, bands at 62 k-points): 38 s on 4 vCPUs (Intel Xeon 6975P-C)"}, {"method": "r²SCAN+D3", "program": "dft", "values": {"volume": 13.7, "a": 3.956, "b": 26.676, "c": 5.713}, "minus_measured": {"volume": 0.12, "a": 0.023, "b": -0.05, "c": 0.03}, "volume_above_measured_percent": 0.9, "vCPU_hours": 0.23, "longest_run": "r²SCAN+D3 single point with band energies (22 atoms, 40 k-points, bands at 10 k-points): 39 s on 4 vCPUs (AMD EPYC)"}, {"method": "r²SCAN+D4", "program": "dft", "values": {"volume": 13.77, "a": 3.957, "b": 26.759, "c": 5.721}, "minus_measured": {"volume": 0.19, "a": 0.024, "b": 0.033, "c": 0.038}, "volume_above_measured_percent": 1.4, "vCPU_hours": 0.25, "longest_run": "r²SCAN+D4 single point with band energies (22 atoms, 40 k-points, bands at 10 k-points): 26 s on 4 vCPUs (AMD EPYC)"}, {"method": "r²SCAN+rVV10", "program": "dft", "values": {"volume": 13.69, "a": 3.958, "b": 26.638, "c": 5.711}, "minus_measured": {"volume": 0.11, "a": 0.025, "b": -0.088, "c": 0.028}, "volume_above_measured_percent": 0.8, "vCPU_hours": 0.21, "longest_run": "r²SCAN+rVV10 single point (22 atoms, 40 k-points, spin-polarised): 59 s on 4 vCPUs (Intel Xeon Platinum 8259CL)"}], "hybrid functionals": [{"method": "B3LYP", "program": "dft", "values": {"volume": 14.3, "a": 3.965, "b": 27.374, "c": 5.797}, "minus_measured": {"volume": 0.72, "a": 0.032, "b": 0.648, "c": 0.114}, "volume_above_measured_percent": 5.3, "vCPU_hours": 0.6, "longest_run": "B3LYP relaxation (22 atoms, 15 k-points, 8 steps): 53 s on 16 vCPUs (AMD EPYC)"}, {"method": "HSE06", "program": "dft", "values": {"volume": 13.87, "a": 3.941, "b": 27.03, "c": 5.727}, "minus_measured": {"volume": 0.29, "a": 0.008, "b": 0.304, "c": 0.044}, "volume_above_measured_percent": 2.1, "vCPU_hours": 0.84, "longest_run": "r²SCAN single point (22 atoms, 160 k-points): 93 s on 4 vCPUs (Intel Xeon Platinum 8259CL)"}, {"method": "HSE06+D3", "program": "dft", "values": {"volume": 13.4, "a": 3.929, "b": 26.5, "c": 5.663}, "minus_measured": {"volume": -0.18, "a": -0.004, "b": -0.226, "c": -0.02}, "volume_above_measured_percent": -1.3, "vCPU_hours": 0.57, "longest_run": "r²SCAN+rVV10 single point (22 atoms, 40 k-points, spin-polarised): 59 s on 4 vCPUs (Intel Xeon Platinum 8259CL)"}, {"method": "HSEsol", "program": "dft", "values": {"volume": 13.5, "a": 3.924, "b": 26.767, "c": 5.657}, "minus_measured": {"volume": -0.08, "a": -0.009, "b": 0.041, "c": -0.026}, "volume_above_measured_percent": -0.5, "vCPU_hours": 1.8, "longest_run": "HSEsol relaxation (22 atoms, 15 k-points, 10 steps): 4.4 min on 16 vCPUs (AMD EPYC)"}, {"method": "PBE0", "program": "dft", "values": {"volume": 13.86, "a": 3.942, "b": 27.013, "c": 5.726}, "minus_measured": {"volume": 0.28, "a": 0.009, "b": 0.287, "c": 0.043}, "volume_above_measured_percent": 2.1, "vCPU_hours": 0.65, "longest_run": "PBE0 relaxation (22 atoms, 15 k-points, 9 steps): 64 s on 16 vCPUs (AMD EPYC)"}, {"method": "r²SCAN0", "program": "dft", "values": {"volume": 13.67, "a": 3.937, "b": 26.804, "c": 5.698}, "minus_measured": {"volume": 0.09, "a": 0.004, "b": 0.078, "c": 0.015}, "volume_above_measured_percent": 0.7, "vCPU_hours": 0.55, "longest_run": "r²SCAN0 relaxation (22 atoms, 15 k-points, 6 steps): 38 s on 16 vCPUs (AMD EPYC)"}, {"method": "r²SCANh", "program": "dft", "values": {"volume": 13.79, "a": 3.951, "b": 26.84, "c": 5.72}, "minus_measured": {"volume": 0.21, "a": 0.018, "b": 0.114, "c": 0.037}, "volume_above_measured_percent": 1.5, "vCPU_hours": 0.67, "longest_run": "r²SCAN single point (22 atoms, 160 k-points): 50 s on 16 vCPUs (Intel Xeon)"}]}}